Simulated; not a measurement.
{"formula": "RhGa3", "space_group": "P4_2/mnm", "property": "formation and cohesive energy", "units": {"formation energy": "eV per atom", "cohesive energy": "eV per atom"}, "notes": ["A measured enthalpy of formation is usually for about 298 K, and from the elements in their standard states. It includes zero-point motion and the heat that the compound and its elements take up from 0 K, which a calculated formation energy leaves out.", "The starting structure is a calculated one from the Materials Project, with 16 atoms in the primitive cell.", "A method without structure_from relaxed the crystal itself. Its time sums all of its runs on this crystal, with any search of magnetic orders. A method with structure_from starts from that ground state, whose runs its time leaves out, and so does one with relaxed_again_from, which then relaxes the crystal by its own method. Runs on elements and free atoms, which many crystals share, are mostly left out too. Machines differ, so like runs' times can differ severalfold. K-points are counted before symmetry."], "measured": [{"quantity": "enthalpy of formation", "value": -0.465, "conditions": "by direct synthesis calorimetry, taken here to be of the form with space group P4_2/mnm", "source": "Meschel and Kleppa, Journal of Alloys and Compounds, 2000"}, {"quantity": "cohesive energy", "value": 4.02, "conditions": "as an enthalpy, which we made from the first enthalpy of formation above and the elements' measured enthalpies of atomisation at 298 K", "source": "for the elements, Li, A Compendium of Geochemistry, 2000, Table I-2, mostly from the NBS tables of 1982; McBride et al., NASA Glenn Coefficients for Calculating Thermodynamic Properties of Individual Species, 2002", "remark": "Vibrations, and the free atoms' spin–orbit coupling, usually put such a value below the cohesive energy that is calculated without them, most of all with light or with heavy elements."}], "calculated": {"learned potentials": [{"method": "MACE-MPA-0 (a learned potential that was trained on PBE), at its own relaxed structure and not DFT's", "program": "UPET 0.3.1; MACE 0.3.16; ASE 3.30", "values": {"formation energy": -0.431}, "minus_measured": {"formation energy": 0.034}, "vCPU_hours": 0.73, "longest_run": "The learned potentials MACE-MPA-0, PET-MAD, PET-OMat and PET-OMATPES, relaxation in each (108 atoms): 77 s on 4 vCPUs (AMD EPYC)", "time_is_shared_with": ["PET-MAD", "PET-OMATPES", "PET-OMat"]}, {"method": "PET-MAD (a learned potential that was trained on r²SCAN), at its own relaxed structure and not DFT's", "program": "UPET 0.3.1; MACE 0.3.16; ASE 3.30", "values": {"formation energy": -0.432}, "minus_measured": {"formation energy": 0.033}, "vCPU_hours": 0.73, "longest_run": "The learned potentials MACE-MPA-0, PET-MAD, PET-OMat and PET-OMATPES, relaxation in each (108 atoms): 77 s on 4 vCPUs (AMD EPYC)", "time_is_shared_with": ["PET-OMATPES", "PET-OMat", "MACE-MPA-0"]}, {"method": "PET-OMat (a learned potential that was trained on PBE), at its own relaxed structure and not DFT's", "program": "UPET 0.3.1; MACE 0.3.16; ASE 3.30", "values": {"formation energy": -0.407}, "minus_measured": {"formation energy": 0.058}, "vCPU_hours": 0.73, "longest_run": "The learned potentials MACE-MPA-0, PET-MAD, PET-OMat and PET-OMATPES, relaxation in each (108 atoms): 77 s on 4 vCPUs (AMD EPYC)", "time_is_shared_with": ["PET-MAD", "PET-OMATPES", "MACE-MPA-0"]}, {"method": "PET-OMATPES (a learned potential that was trained on r²SCAN), at its own relaxed structure and not DFT's", "program": "UPET 0.3.1; MACE 0.3.16; ASE 3.30", "values": {"formation energy": -0.43}, "minus_measured": {"formation energy": 0.035}, "vCPU_hours": 0.73, "longest_run": "The learned potentials MACE-MPA-0, PET-MAD, PET-OMat and PET-OMATPES, relaxation in each (108 atoms): 77 s on 4 vCPUs (AMD EPYC)", "time_is_shared_with": ["PET-MAD", "PET-OMat", "MACE-MPA-0"]}], "the local density approximation": [{"method": "LDA", "program": "our DFT code", "notes": ["Its PAW files were made for PBE, and in tests two programs' LDA formation energies typically differed by 0.01 eV per atom, and by 0.02 in oxides."], "values": {"formation energy": -0.431}, "minus_measured": {"formation energy": 0.034}, "vCPU_hours": 0.32, "longest_run": "Our DFT code, LDA single point with band energies (16 atoms, 180 k-points, bands at 284 k-points): 25 s on 16 vCPUs (Intel Xeon)"}], "GGAs": [{"method": "AM05", "program": "VASP 6.6.1", "values": {"formation energy": -0.438}, "minus_measured": {"formation energy": 0.027}}, {"method": "BLYP", "program": "our DFT code", "values": {"formation energy": -0.363}, "minus_measured": {"formation energy": 0.102}, "vCPU_hours": 0.74, "longest_run": "Our DFT code, BLYP single point with band energies (16 atoms, 150 k-points, bands at 98 k-points): 38 s on 16 vCPUs (AMD EPYC)"}, {"method": "PBE", "program": "VASP 6.6.1", "values": {"formation energy": -0.417}, "minus_measured": {"formation energy": 0.048}}, {"method": "PBE", "program": "our DFT code", "values": {"formation energy": -0.419}, "minus_measured": {"formation energy": 0.046}, "vCPU_hours": 0.22, "longest_run": "Our DFT code, PBE single point with band energies (16 atoms, 150 k-points, bands at 271 k-points): 23 s on 16 vCPUs (Intel Xeon)"}, {"method": "PBEsol", "program": "our DFT code", "values": {"formation energy": -0.435}, "minus_measured": {"formation energy": 0.03}, "vCPU_hours": 0.41, "longest_run": "Our DFT code, PBEsol single point with band energies (16 atoms, 180 k-points, bands at 271 k-points): 61 s on 16 vCPUs (AMD EPYC)"}, {"method": "PBEsol", "program": "VASP 6.6.1", "values": {"formation energy": -0.432}, "minus_measured": {"formation energy": 0.033}}, {"method": "revPBE", "program": "our DFT code", "values": {"formation energy": -0.417}, "minus_measured": {"formation energy": 0.048}, "vCPU_hours": 0.25, "longest_run": "Our DFT code, revPBE single point with band energies (16 atoms, 150 k-points, bands at 251 k-points): 28 s on 16 vCPUs (Intel Xeon)"}, {"method": "RPBE", "program": "our DFT code", "values": {"formation energy": -0.416}, "minus_measured": {"formation energy": 0.049}, "vCPU_hours": 0.32, "longest_run": "Our DFT code, RPBE single point with band energies (16 atoms, 150 k-points, bands at 98 k-points): 29 s on 16 vCPUs (Intel Xeon)"}], "GGAs with dispersion forces": [{"method": "BEEF-vdW", "program": "VASP 6.6.1", "values": {"formation energy": -0.382}, "minus_measured": {"formation energy": 0.083}}, {"method": "optB86b-vdW", "program": "VASP 6.6.1", "values": {"formation energy": -0.396}, "minus_measured": {"formation energy": 0.069}}, {"method": "optB88-vdW", "program": "VASP 6.6.1", "values": {"formation energy": -0.379}, "minus_measured": {"formation energy": 0.086}}, {"method": "PBE+D3", "program": "our DFT code", "values": {"formation energy": -0.405}, "minus_measured": {"formation energy": 0.06}, "vCPU_hours": 0.21, "longest_run": "Our DFT code, PBE+D3 single point with band energies (16 atoms, 180 k-points, bands at 271 k-points): 22 s on 16 vCPUs (Intel Xeon)"}, {"method": "rev-vdW-DF2", "program": "VASP 6.6.1", "values": {"formation energy": -0.391}, "minus_measured": {"formation energy": 0.074}}, {"method": "revPBE+D3", "program": "our DFT code", "values": {"formation energy": -0.39}, "minus_measured": {"formation energy": 0.075}, "vCPU_hours": 0.35, "longest_run": "Our DFT code, revPBE+D3 single point with band energies (16 atoms, 180 k-points, bands at 271 k-points): 49 s on 16 vCPUs (Intel Xeon)"}, {"method": "rVV10", "program": "VASP 6.6.1", "values": {"formation energy": -0.352}, "minus_measured": {"formation energy": 0.113}}, {"method": "vdW-DF-cx", "program": "VASP 6.6.1", "values": {"formation energy": -0.405}, "minus_measured": {"formation energy": 0.06}}, {"method": "vdW-DF2", "program": "VASP 6.6.1", "values": {"formation energy": -0.296}, "minus_measured": {"formation energy": 0.169}}, {"method": "vdW-DF3-opt2", "program": "VASP 6.6.1", "values": {"formation energy": -0.391}, "minus_measured": {"formation energy": 0.074}}, {"method": "BEEF-vdW, with its ensemble's spread", "program": "VASP 6.6.1", "relaxed_again_from": "r²SCAN", "uncertainty_of_the_calculation": {"formation energy": 0.08}, "values": {"formation energy": -0.382}, "minus_measured": {"formation energy": 0.083}}], "meta-GGAs": [{"method": "LAK", "program": "VASP 6.6.1", "values": {"formation energy": -0.406}, "minus_measured": {"formation energy": 0.059}}, {"method": "MS2", "program": "VASP 6.6.1", "values": {"formation energy": -0.442}, "minus_measured": {"formation energy": 0.023}}, {"method": "OFR2", "program": "VASP 6.6.1", "notes": ["In our tests this functional took one or more elements, which it isn't run on, to energies that seem too low by over 0.1 eV per atom. A compound could do the same."], "values": {"formation energy": -0.402}, "minus_measured": {"formation energy": 0.063}}, {"method": "revTPSS", "program": "VASP 6.6.1", "notes": ["In our tests this functional took one or more elements, which it isn't run on, to energies that seem too low by over 0.1 eV per atom. A compound could do the same."], "values": {"formation energy": -0.439}, "minus_measured": {"formation energy": 0.026}}, {"method": "r²SCAN", "program": "our DFT code", "values": {"formation energy": -0.432, "cohesive energy": 3.92}, "minus_measured": {"formation energy": 0.033, "cohesive energy": -0.1}, "vCPU_hours": 0.46, "longest_run": "Our DFT code, r²SCAN single point (16 atoms, 320 k-points): 70 s on 4 vCPUs (Intel Xeon)"}, {"method": "r²SCAN", "program": "VASP 6.6.1", "values": {"formation energy": -0.43, "cohesive energy": 3.91}, "minus_measured": {"formation energy": 0.035, "cohesive energy": -0.11}}, {"method": "r²SCAN", "program": "ABINIT 10.8.3", "values": {"formation energy": -0.429}, "minus_measured": {"formation energy": 0.036}}, {"method": "r²SCAN+D3", "program": "our DFT code", "values": {"formation energy": -0.426}, "minus_measured": {"formation energy": 0.039}, "vCPU_hours": 0.49, "longest_run": "Our DFT code, r²SCAN+D3 single point with band energies (16 atoms, 180 k-points, bands at 271 k-points): 55 s on 16 vCPUs (Intel Xeon)"}, {"method": "r²SCAN+D4", "program": "our DFT code", "values": {"formation energy": -0.43}, "minus_measured": {"formation energy": 0.035}, "vCPU_hours": 0.51, "longest_run": "Our DFT code, r²SCAN+D4 relaxation (16 atoms, 128 k-points, 9 steps): 50 s on 16 vCPUs (AMD EPYC)"}, {"method": "r²SCAN+rVV10", "program": "our DFT code", "values": {"formation energy": -0.425, "cohesive energy": 4.15}, "minus_measured": {"formation energy": 0.04, "cohesive energy": 0.13}, "vCPU_hours": 0.72, "longest_run": "Our DFT code, r²SCAN+rVV10 single point with band energies (16 atoms, 180 k-points, bands at 271 k-points): 51 s on 16 vCPUs (Intel Xeon)"}, {"method": "r²SCAN-L", "program": "VASP 6.6.1", "notes": ["In our tests this functional took one or more elements, which it isn't run on, to energies that seem too low by over 0.1 eV per atom. A compound could do the same."], "values": {"formation energy": -0.382}, "minus_measured": {"formation energy": 0.083}}, {"method": "SCAN", "program": "VASP 6.6.1", "values": {"formation energy": -0.461}, "minus_measured": {"formation energy": 0.004}}], "hybrid functionals": [{"method": "B3LYP", "program": "our DFT code", "values": {"formation energy": -0.519}, "minus_measured": {"formation energy": -0.054}, "vCPU_hours": 7.0, "longest_run": "Our DFT code, B3LYP relaxation (16 atoms, 54 k-points, 6 steps): 12 min on 16 vCPUs (Intel Xeon)"}, {"method": "HSE06", "program": "our DFT code", "values": {"formation energy": -0.579}, "minus_measured": {"formation energy": -0.114}, "vCPU_hours": 6.5, "longest_run": "Our DFT code, HSE06 relaxation (16 atoms, 54 k-points, 6 steps): 7.3 min on 16 vCPUs (Intel Xeon)"}, {"method": "HSE06", "program": "VASP 6.6.1", "values": {"formation energy": -0.561}, "minus_measured": {"formation energy": -0.096}, "notes_on_the_results": {"notes": ["Its formation energy is from fcc Rh (space group Fm-3m, ferromagnetic in the lowest state that our search found in HSE06, unlike the real metal) and α-Ga (space group Cmce)."]}}, {"method": "HSE06+D3", "program": "our DFT code", "values": {"formation energy": -0.566}, "minus_measured": {"formation energy": -0.101}, "vCPU_hours": 6.2, "longest_run": "Our DFT code, HSE06+D3 relaxation (16 atoms, 54 k-points, 5 steps): 8.5 min on 16 vCPUs (Intel Xeon)"}, {"method": "HSEsol", "program": "our DFT code", "values": {"formation energy": -0.585}, "minus_measured": {"formation energy": -0.12}, "vCPU_hours": 5.4, "longest_run": "Our DFT code, HSEsol relaxation (16 atoms, 54 k-points, 7 steps): 6.9 min on 16 vCPUs (AMD EPYC)"}, {"method": "PBE0", "program": "our DFT code", "values": {"formation energy": -0.604}, "minus_measured": {"formation energy": -0.139}, "vCPU_hours": 6.0, "longest_run": "Our DFT code, PBE0 single point (16 atoms, 54 k-points, spin-polarised): 4.7 min on 32 vCPUs (AMD EPYC)"}, {"method": "r²SCAN0", "program": "our DFT code", "values": {"formation energy": -0.615}, "minus_measured": {"formation energy": -0.15}, "vCPU_hours": 8.0, "longest_run": "Our DFT code, r²SCAN0 relaxation (16 atoms, 54 k-points, 6 steps): 12 min on 16 vCPUs (Intel Xeon)"}, {"method": "r²SCANh", "program": "our DFT code", "values": {"formation energy": -0.506}, "minus_measured": {"formation energy": -0.041}, "vCPU_hours": 5.7, "longest_run": "Our DFT code, r²SCANh relaxation (16 atoms, 54 k-points, 6 steps): 7.8 min on 16 vCPUs (Intel Xeon)"}], "the RPA": [{"method": "RPA", "program": "VASP 6.6.1", "structure_from": "r²SCAN", "uncertainty_of_the_calculation": {"formation energy": 0.03, "cohesive energy": 0.1}, "notes": ["The RPA's orbitals, r²SCAN's and not PBEsol's, were chosen here partly because they matched measured energies and volumes slightly better, in tests that may have included this crystal."], "values": {"formation energy": -0.44, "cohesive energy": 3.89}, "minus_measured": {"formation energy": 0.03, "cohesive energy": -0.13}}]}, "without_a_value": [{"methods": ["AFQMC on cohesion, on r²SCAN in our DFT code"], "why": "Our set-up doesn't run it: As it's set up here, AFQMC walks closed shells at one k-point, so it takes only an insulator without moments, and this crystal isn't one."}, {"methods": ["diffusion Monte Carlo on cohesion, on r²SCAN in our DFT code"], "why": "Our set-up doesn't run it: As it's set up here, diffusion Monte Carlo takes only an insulator without moments, and this crystal isn't one."}]}